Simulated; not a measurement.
{"formula": "PbTe", "space_group": "Fm-3m", "property": "heat capacity and entropy", "units": {"heat capacity": "J/(K·mol of atoms)", "standard entropy": "J/(K·mol of atoms)"}, "notes": ["A measured heat capacity is at constant pressure, and so tends to lie above one at constant volume. It also includes any share of the spins and of the conduction electrons.", "A measured entropy includes any share of the spins and of the conduction electrons, and what expansion adds, which a value at a fixed volume leaves out.", "The starting structure is a measured one from the Crystallography Open Database, with 2 atoms in the primitive cell.", "A method without structure_from relaxed the crystal itself. Its time sums all of its runs on this crystal, with any search of magnetic orders. A method with structure_from starts from that ground state, whose runs its time leaves out, and so does one with relaxed_again_from, which then relaxes the crystal by its own method. Runs on elements and free atoms, which many crystals share, are mostly left out too. Machines differ, so like runs' times can differ severalfold. K-points are counted before symmetry."], "measured": [{"quantity": "heat capacity", "value": 25.25, "conditions": "at 298 K", "source": "quoted by the CRC Handbook of Chemistry and Physics, 2000"}, {"quantity": "standard entropy", "value": 55, "conditions": "at 298 K", "source": "quoted by the CRC Handbook of Chemistry and Physics, 2000"}], "calculated": {"learned potentials": [{"method": "PET-MAD", "program": "the learned potential PET-MAD", "relaxed_again_from": "r²SCAN+rVV10", "calculation": "harmonic phonons in a learned potential", "qualified_as": {"heat capacity": "harmonic, at constant volume, on a structure that the potential relaxed and DFT didn't, at 298 K", "standard entropy": "harmonic, on a structure that the potential relaxed and DFT didn't, at 298 K"}, "values": {"heat capacity": 24.7, "standard entropy": 57.2}, "minus_measured": {"heat capacity": -0.6, "standard entropy": 2.2}, "vCPU_hours": 0.022, "longest_run": "phonopy, phonon spectrum and thermal properties from given force constants (2 atoms): 2 s on 4 vCPUs (AMD EPYC)"}, {"method": "PET-MAD, quasi-harmonic to first order, at constant pressure, on a structure that the potential relaxed and DFT didn't, at 300 K", "program": "the learned potential PET-MAD", "relaxed_again_from": "r²SCAN+rVV10", "calculation": "quasi-harmonic phonons in a learned potential", "values": {"heat capacity": 26.2}, "minus_measured": {"heat capacity": 0.9}, "vCPU_hours": 0.041, "longest_run": "The learned potential PET-MAD, relaxation, and quasi-harmonic phonons in supercells (2-atom unit cell): 27 s on 4 vCPUs (AMD EPYC)"}, {"method": "PET-OMAD", "program": "the learned potential PET-OMAD", "relaxed_again_from": "r²SCAN+rVV10", "calculation": "harmonic phonons in a learned potential", "qualified_as": {"heat capacity": "harmonic, at constant volume, on a structure that the potential relaxed and DFT didn't, at 298 K", "standard entropy": "harmonic, on a structure that the potential relaxed and DFT didn't, at 298 K"}, "values": {"heat capacity": 24.7, "standard entropy": 56.1}, "minus_measured": {"heat capacity": -0.6, "standard entropy": 1.1}, "vCPU_hours": 0.02, "longest_run": "phonopy, phonon spectrum and thermal properties from given force constants (2 atoms): 2 s on 4 vCPUs (AMD EPYC)"}, {"method": "PET-OMAD, quasi-harmonic to first order, at constant pressure, on a structure that the potential relaxed and DFT didn't, at 300 K", "program": "the learned potential PET-OMAD", "relaxed_again_from": "r²SCAN+rVV10", "calculation": "quasi-harmonic phonons in a learned potential", "values": {"heat capacity": 25.5}, "minus_measured": {"heat capacity": 0.2}, "vCPU_hours": 0.033, "longest_run": "The learned potential PET-OMAD, relaxation, and quasi-harmonic phonons in supercells (2-atom unit cell): 22 s on 4 vCPUs (Intel Xeon)"}], "GGAs": [{"method": "PBEsol, quasi-harmonic to first order, at constant pressure, with the electrons' part, if any, at 300 K, on the crystal relaxed again in that", "program": "The DFT code; the learned potential PET-OMAD; the learned potential PET-MAD; the learned potential PET-OMat", "relaxed_again_from": "r²SCAN+rVV10", "calculation": "quasi-harmonic phonons", "notes": ["Learned potentials only chose its wavevectors and screened its stability."], "values": {"heat capacity": 25.5}, "minus_measured": {"heat capacity": 0.2}, "vCPU_hours": 4.3, "longest_run": "PBEsol single point (12 atoms, 140 k-points, 531 eV cutoff): 68 s on 16 vCPUs (Intel Xeon)"}], "meta-GGAs": [{"method": "r²SCAN+rVV10, quasi-harmonic to first order, at constant pressure, with the electrons' part, if any, at 300 K", "program": "The DFT code; the learned potential PET-OMAD; the learned potential PET-MAD; the learned potential PET-OMat", "structure_from": "r²SCAN+rVV10", "calculation": "quasi-harmonic phonons", "notes": ["Learned potentials only chose its wavevectors and screened its stability."], "values": {"heat capacity": 25.7}, "minus_measured": {"heat capacity": 0.4}, "vCPU_hours": 22, "longest_run": "r²SCAN+rVV10 single point (12 atoms, 72 k-points): 4.0 min on 16 vCPUs (Intel Xeon)"}]}, "without_a_value": [{"methods": ["quasi-harmonic phonons in a learned potential (potential: PET-OMat)"], "why": "It ran, and gave no value of this that we count. Its report says: The expansion isn't settled, since some modes change so steeply with strain that the approximation fails by 300 K, as it does near a soft mode or in a very anharmonic crystal."}, {"methods": ["harmonic phonons in a learned potential (potential: PET-OMat)"], "why": "It ran, and gave no value of this that we count. Its report says: The following don't count as values, since they need every mode to be real."}]}